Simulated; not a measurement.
{"formula": "LiClO4", "space_group": "Pnma", "property": "cell", "units": {"volume": "Å³ per atom", "a": "Å", "b": "Å", "c": "Å"}, "notes": ["The measured volume is a single paper's, mostly at room temperature, and other papers' can differ from it by 1 or 2%.", "A calculated cell leaves out zero-point and thermal expansion, unless its method names them.", "The starting structure is a measured one from the Crystallography Open Database, with 24 atoms in the primitive cell.", "A method without structure_from relaxed the crystal itself. Its time sums all of its runs on this crystal, with any search of magnetic orders. A method with structure_from starts from that ground state, whose runs its time leaves out, and so does one with relaxed_again_from, which then relaxes the crystal by its own method. Runs on elements and free atoms, which many crystals share, are mostly left out too. Machines differ, so like runs' times can differ severalfold. K-points are counted before symmetry."], "measured": [{"quantity": "volume", "value": 12.05, "conditions": "at an unlisted temperature", "source": "Wickleder, Zeitschrift für anorganische und allgemeine Chemie 629, 1466, 2003; COD 1536552"}, {"quantity": "a", "value": 8.657, "conditions": "at an unlisted temperature", "source": "Wickleder, Zeitschrift für anorganische und allgemeine Chemie 629, 1466, 2003; COD 1536552"}, {"quantity": "b", "value": 6.913, "conditions": "at an unlisted temperature", "source": "Wickleder, Zeitschrift für anorganische und allgemeine Chemie 629, 1466, 2003; COD 1536552"}, {"quantity": "c", "value": 4.832, "conditions": "at an unlisted temperature", "source": "Wickleder, Zeitschrift für anorganische und allgemeine Chemie 629, 1466, 2003; COD 1536552"}], "calculated": {"learned potentials": [{"method": "MACE-MPA-0 (a learned potential that was trained on PBE), at its own relaxed structure and not DFT's", "program": "UPET 0.3.1; MACE 0.3.16; ASE 3.30", "calculation": "a look by learned potentials", "values": {"volume": 12.77}, "minus_measured": {"volume": 0.72}, "vCPU_hours": 0.45, "longest_run": "The learned potentials MACE-MPA-0, PET-MAD, PET-OMat and PET-OMATPES, relaxation in each (24 atoms): 70 s on 4 vCPUs (AMD EPYC)", "time_is_shared_with": ["PET-MAD", "PET-OMATPES", "PET-OMat"]}, {"method": "PET-MAD (a learned potential that was trained on r²SCAN), at its own relaxed structure and not DFT's", "program": "UPET 0.3.1; MACE 0.3.16; ASE 3.30", "calculation": "a look by learned potentials", "values": {"volume": 11.7}, "minus_measured": {"volume": -0.35}, "vCPU_hours": 0.45, "longest_run": "The learned potentials MACE-MPA-0, PET-MAD, PET-OMat and PET-OMATPES, relaxation in each (24 atoms): 70 s on 4 vCPUs (AMD EPYC)", "time_is_shared_with": ["PET-OMATPES", "PET-OMat", "MACE-MPA-0"]}, {"method": "PET-OMat (a learned potential that was trained on PBE), at its own relaxed structure and not DFT's", "program": "UPET 0.3.1; MACE 0.3.16; ASE 3.30", "calculation": "a look by learned potentials", "values": {"volume": 12.58}, "minus_measured": {"volume": 0.53}, "vCPU_hours": 0.45, "longest_run": "The learned potentials MACE-MPA-0, PET-MAD, PET-OMat and PET-OMATPES, relaxation in each (24 atoms): 70 s on 4 vCPUs (AMD EPYC)", "time_is_shared_with": ["PET-MAD", "PET-OMATPES", "MACE-MPA-0"]}, {"method": "PET-OMATPES (a learned potential that was trained on r²SCAN), at its own relaxed structure and not DFT's", "program": "UPET 0.3.1; MACE 0.3.16; ASE 3.30", "calculation": "a look by learned potentials", "values": {"volume": 11.5}, "minus_measured": {"volume": -0.55}, "vCPU_hours": 0.45, "longest_run": "The learned potentials MACE-MPA-0, PET-MAD, PET-OMat and PET-OMATPES, relaxation in each (24 atoms): 70 s on 4 vCPUs (AMD EPYC)", "time_is_shared_with": ["PET-MAD", "PET-OMat", "MACE-MPA-0"]}], "the local density approximation": [{"method": "LDA", "program": "our DFT code", "values": {"volume": 10.91, "a": 8.483, "b": 6.544, "c": 4.715}, "minus_measured": {"volume": -1.14, "a": -0.174, "b": -0.369, "c": -0.117}, "volume_above_measured_percent": -9.5, "vCPU_hours": 0.21, "longest_run": "Our DFT code, LDA single point (24 atoms, 144 k-points): 29 s on 4 vCPUs (Intel Xeon)"}], "GGAs": [{"method": "AM05", "program": "VASP 6.6.1", "values": {"volume": 12.7, "a": 8.73, "b": 7.05, "c": 4.952}, "minus_measured": {"volume": 0.65, "a": 0.073, "b": 0.137, "c": 0.12}, "volume_above_measured_percent": 5.4}, {"method": "BLYP", "program": "our DFT code", "values": {"volume": 13.21, "a": 8.83, "b": 7.158, "c": 5.018}, "minus_measured": {"volume": 1.16, "a": 0.173, "b": 0.245, "c": 0.186}, "volume_above_measured_percent": 9.7, "vCPU_hours": 0.15, "longest_run": "Our DFT code, BLYP relaxation (24 atoms, 36 k-points, 9 steps): 31 s on 4 vCPUs (Intel Xeon)"}, {"method": "PBE", "program": "VASP 6.6.1", "values": {"volume": 12.81, "a": 8.763, "b": 7.063, "c": 4.966}, "minus_measured": {"volume": 0.76, "a": 0.106, "b": 0.15, "c": 0.134}, "volume_above_measured_percent": 6.3}, {"method": "PBE", "program": "our DFT code", "values": {"volume": 12.78, "a": 8.771, "b": 7.053, "c": 4.96}, "minus_measured": {"volume": 0.73, "a": 0.114, "b": 0.14, "c": 0.128}, "volume_above_measured_percent": 6.1, "vCPU_hours": 0.18, "longest_run": "Our DFT code, PBE single point (24 atoms, 120 k-points): 25 s on 4 vCPUs (Intel Xeon)"}, {"method": "PBEsol", "program": "our DFT code", "values": {"volume": 12.02, "a": 8.656, "b": 6.854, "c": 4.863}, "minus_measured": {"volume": -0.03, "a": -0.001, "b": -0.059, "c": 0.031}, "volume_above_measured_percent": -0.2, "vCPU_hours": 0.18, "longest_run": "Our DFT code, PBEsol single point (24 atoms, 144 k-points): 26 s on 4 vCPUs (Intel Xeon)"}, {"method": "PBEsol", "program": "VASP 6.6.1", "values": {"volume": 12.03, "a": 8.656, "b": 6.859, "c": 4.864}, "minus_measured": {"volume": -0.02, "a": -0.001, "b": -0.054, "c": 0.032}, "volume_above_measured_percent": -0.1}, {"method": "revPBE", "program": "our DFT code", "values": {"volume": 14.03, "a": 8.938, "b": 7.374, "c": 5.109}, "minus_measured": {"volume": 1.98, "a": 0.281, "b": 0.461, "c": 0.277}, "volume_above_measured_percent": 16.4, "vCPU_hours": 0.18, "longest_run": "Our DFT code, revPBE relaxation (24 atoms, 36 k-points, 9 steps): 31 s on 4 vCPUs (Intel Xeon)"}, {"method": "RPBE", "program": "our DFT code", "values": {"volume": 14.13, "a": 8.96, "b": 7.393, "c": 5.118}, "minus_measured": {"volume": 2.08, "a": 0.303, "b": 0.48, "c": 0.286}, "volume_above_measured_percent": 17.2, "vCPU_hours": 0.23, "longest_run": "Our DFT code, RPBE relaxation (24 atoms, 36 k-points, 9 steps): 33 s on 4 vCPUs (Intel Xeon)"}], "GGAs with dispersion forces": [{"method": "BEEF-vdW", "program": "VASP 6.6.1", "values": {"volume": 12.8, "a": 8.811, "b": 7.037, "c": 4.954}, "minus_measured": {"volume": 0.75, "a": 0.154, "b": 0.124, "c": 0.122}, "volume_above_measured_percent": 6.2}, {"method": "optB86b-vdW", "program": "VASP 6.6.1", "values": {"volume": 11.83, "a": 8.695, "b": 6.767, "c": 4.827}, "minus_measured": {"volume": -0.22, "a": 0.038, "b": -0.146, "c": -0.005}, "volume_above_measured_percent": -1.8}, {"method": "optB88-vdW", "program": "VASP 6.6.1", "values": {"volume": 11.8, "a": 8.702, "b": 6.756, "c": 4.817}, "minus_measured": {"volume": -0.25, "a": 0.045, "b": -0.157, "c": -0.015}, "volume_above_measured_percent": -2.1}, {"method": "PBE+D3", "program": "our DFT code", "values": {"volume": 12.0, "a": 8.686, "b": 6.826, "c": 4.857}, "minus_measured": {"volume": -0.05, "a": 0.029, "b": -0.087, "c": 0.025}, "volume_above_measured_percent": -0.4, "vCPU_hours": 0.21, "longest_run": "Our DFT code, PBE+D3 single point (24 atoms, 144 k-points): 31 s on 4 vCPUs (Intel Xeon)"}, {"method": "rev-vdW-DF2", "program": "VASP 6.6.1", "values": {"volume": 11.91, "a": 8.695, "b": 6.792, "c": 4.841}, "minus_measured": {"volume": -0.14, "a": 0.038, "b": -0.121, "c": 0.009}, "volume_above_measured_percent": -1.1}, {"method": "revPBE+D3", "program": "our DFT code", "values": {"volume": 12.15, "a": 8.74, "b": 6.859, "c": 4.864}, "minus_measured": {"volume": 0.1, "a": 0.083, "b": -0.054, "c": 0.032}, "volume_above_measured_percent": 0.8, "vCPU_hours": 0.14, "longest_run": "Our DFT code, revPBE+D3 single point (24 atoms, 144 k-points): 28 s on 4 vCPUs (Intel Xeon)"}, {"method": "rVV10", "program": "VASP 6.6.1", "values": {"volume": 11.79, "a": 8.691, "b": 6.748, "c": 4.823}, "minus_measured": {"volume": -0.26, "a": 0.034, "b": -0.165, "c": -0.009}, "volume_above_measured_percent": -2.2}, {"method": "vdW-DF-cx", "program": "VASP 6.6.1", "values": {"volume": 12.08, "a": 8.721, "b": 6.837, "c": 4.864}, "minus_measured": {"volume": 0.03, "a": 0.064, "b": -0.076, "c": 0.032}, "volume_above_measured_percent": 0.3}, {"method": "vdW-DF2", "program": "VASP 6.6.1", "values": {"volume": 12.37, "a": 8.793, "b": 6.889, "c": 4.901}, "minus_measured": {"volume": 0.32, "a": 0.136, "b": -0.024, "c": 0.069}, "volume_above_measured_percent": 2.7}, {"method": "vdW-DF3-opt2", "program": "VASP 6.6.1", "values": {"volume": 11.72, "a": 8.667, "b": 6.741, "c": 4.815}, "minus_measured": {"volume": -0.33, "a": 0.01, "b": -0.172, "c": -0.017}, "volume_above_measured_percent": -2.7}], "meta-GGAs": [{"method": "LAK", "program": "VASP 6.6.1", "values": {"volume": 11.53, "a": 8.627, "b": 6.703, "c": 4.785}, "minus_measured": {"volume": -0.52, "a": -0.03, "b": -0.21, "c": -0.047}, "volume_above_measured_percent": -4.3}, {"method": "MS2", "program": "VASP 6.6.1", "values": {"volume": 11.91, "a": 8.625, "b": 6.833, "c": 4.848}, "minus_measured": {"volume": -0.14, "a": -0.032, "b": -0.08, "c": 0.016}, "volume_above_measured_percent": -1.2}, {"method": "r²SCAN", "program": "our DFT code", "values": {"volume": 11.79, "a": 8.653, "b": 6.776, "c": 4.826}, "minus_measured": {"volume": -0.26, "a": -0.004, "b": -0.137, "c": -0.006}, "volume_above_measured_percent": -2.1, "vCPU_hours": 0.19, "longest_run": "Our DFT code, r²SCAN single point (24 atoms, 36 k-points, spin-polarised): 18 s on 4 vCPUs (AMD EPYC)"}, {"method": "r²SCAN", "program": "VASP 6.6.1", "values": {"volume": 11.82, "a": 8.653, "b": 6.786, "c": 4.831}, "minus_measured": {"volume": -0.23, "a": -0.004, "b": -0.127, "c": -0.001}, "volume_above_measured_percent": -1.9}, {"method": "r²SCAN", "program": "ABINIT 10.8.3", "values": {"volume": 11.85, "a": 8.663, "b": 6.789, "c": 4.835}, "minus_measured": {"volume": -0.2, "a": 0.006, "b": -0.124, "c": 0.003}, "volume_above_measured_percent": -1.7}, {"method": "r²SCAN+D3", "program": "our DFT code", "values": {"volume": 11.48, "a": 8.618, "b": 6.684, "c": 4.783}, "minus_measured": {"volume": -0.57, "a": -0.039, "b": -0.229, "c": -0.049}, "volume_above_measured_percent": -4.7, "vCPU_hours": 0.2, "longest_run": "Our DFT code, r²SCAN+D3 single point (24 atoms, 144 k-points): 34 s on 4 vCPUs (Intel Xeon)"}, {"method": "r²SCAN+D4", "program": "our DFT code", "values": {"volume": 11.55, "a": 8.623, "b": 6.71, "c": 4.791}, "minus_measured": {"volume": -0.5, "a": -0.034, "b": -0.203, "c": -0.041}, "volume_above_measured_percent": -4.1, "vCPU_hours": 0.19, "longest_run": "Our DFT code, r²SCAN+D4 single point (24 atoms, 144 k-points): 34 s on 4 vCPUs (Intel Xeon)"}, {"method": "r²SCAN+rVV10", "program": "our DFT code", "values": {"volume": 11.41, "a": 8.614, "b": 6.657, "c": 4.774}, "minus_measured": {"volume": -0.64, "a": -0.043, "b": -0.256, "c": -0.058}, "volume_above_measured_percent": -5.3, "vCPU_hours": 0.31, "longest_run": "Our DFT code, r²SCAN+rVV10 single point with band energies (24 atoms, 36 k-points, bands at 69 k-points): 27 s on 16 vCPUs (Intel Xeon)"}, {"method": "SCAN", "program": "VASP 6.6.1", "values": {"volume": 11.63, "a": 8.621, "b": 6.742, "c": 4.801}, "minus_measured": {"volume": -0.42, "a": -0.036, "b": -0.171, "c": -0.031}, "volume_above_measured_percent": -3.5}], "hybrid functionals": [{"method": "B3LYP", "program": "our DFT code", "values": {"volume": 12.51, "a": 8.726, "b": 7.001, "c": 4.917}, "minus_measured": {"volume": 0.46, "a": 0.069, "b": 0.088, "c": 0.085}, "volume_above_measured_percent": 3.9, "vCPU_hours": 0.71, "longest_run": "Our DFT code, B3LYP relaxation (24 atoms, 18 k-points, 6 steps): 57 s on 16 vCPUs (AMD EPYC)"}, {"method": "HSE06", "program": "our DFT code", "values": {"volume": 12.26, "a": 8.682, "b": 6.939, "c": 4.884}, "minus_measured": {"volume": 0.21, "a": 0.025, "b": 0.026, "c": 0.052}, "volume_above_measured_percent": 1.8, "vCPU_hours": 0.74, "longest_run": "Our DFT code, HSE06 relaxation (24 atoms, 18 k-points, 7 steps): 84 s on 16 vCPUs (Intel Xeon)"}, {"method": "HSE06", "program": "VASP 6.6.1", "values": {"volume": 12.26, "a": 8.668, "b": 6.942, "c": 4.889}, "minus_measured": {"volume": 0.21, "a": 0.011, "b": 0.029, "c": 0.057}, "volume_above_measured_percent": 1.7}, {"method": "HSE06+D3", "program": "our DFT code", "values": {"volume": 11.55, "a": 8.601, "b": 6.733, "c": 4.787}, "minus_measured": {"volume": -0.5, "a": -0.056, "b": -0.18, "c": -0.045}, "volume_above_measured_percent": -4.1, "vCPU_hours": 0.66, "longest_run": "Our DFT code, HSE06+D3 relaxation (24 atoms, 18 k-points, 6 steps): 41 s on 16 vCPUs (AMD EPYC)"}, {"method": "HSEsol", "program": "our DFT code", "values": {"volume": 11.71, "a": 8.593, "b": 6.787, "c": 4.819}, "minus_measured": {"volume": -0.34, "a": -0.064, "b": -0.126, "c": -0.013}, "volume_above_measured_percent": -2.8, "vCPU_hours": 1.5, "longest_run": "Our DFT code, HSEsol relaxation (24 atoms, 18 k-points, 7 steps): 4.0 min on 16 vCPUs (AMD EPYC)"}, {"method": "PBE0", "program": "our DFT code", "values": {"volume": 12.25, "a": 8.67, "b": 6.936, "c": 4.89}, "minus_measured": {"volume": 0.2, "a": 0.013, "b": 0.023, "c": 0.058}, "volume_above_measured_percent": 1.7, "vCPU_hours": 0.61, "longest_run": "Our DFT code, PBE0 relaxation (24 atoms, 18 k-points, 9 steps): 63 s on 16 vCPUs (Intel Xeon)"}, {"method": "r²SCAN0", "program": "our DFT code", "values": {"volume": 11.57, "a": 8.595, "b": 6.734, "c": 4.8}, "minus_measured": {"volume": -0.48, "a": -0.062, "b": -0.179, "c": -0.032}, "volume_above_measured_percent": -3.9, "vCPU_hours": 0.84, "longest_run": "Our DFT code, r²SCAN0 relaxation (24 atoms, 18 k-points, 7 steps): 95 s on 16 vCPUs (Intel Xeon)"}, {"method": "r²SCANh", "program": "our DFT code", "values": {"volume": 11.71, "a": 8.633, "b": 6.763, "c": 4.813}, "minus_measured": {"volume": -0.34, "a": -0.024, "b": -0.15, "c": -0.019}, "volume_above_measured_percent": -2.8, "vCPU_hours": 0.83, "longest_run": "Our DFT code, r²SCANh relaxation (24 atoms, 18 k-points, 6 steps): 83 s on 16 vCPUs (Intel Xeon)"}]}, "without_a_value": [{"methods": ["revTPSS in VASP"], "why": "Our set-up doesn't run it."}, {"methods": ["r²SCAN-L in VASP"], "why": "Our set-up doesn't run it."}, {"methods": ["OFR2 in VASP"], "why": "Our set-up doesn't run it."}]}